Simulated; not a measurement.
{"formula": "Nb", "space_group": "Im-3m", "property": "stiffness", "units": {"bulk modulus": "GPa", "isotropic shear modulus": "GPa", "elastic constant C₁₁": "GPa", "elastic constant C₁₂": "GPa", "elastic constant C₄₄": "GPa", "hardness": "GPa"}, "notes": ["Crystals usually soften as they warm, so a modulus that is measured at room temperature tends to lie below the true one at 0 K.", "A hardness depends on the load, and on the sample's defects and grain size.", "Where a quantity has two measured values, the differences are from the first that is of the same thing as the calculation.", "The starting structure is a measured one from the Crystallography Open Database, with 1 atom in the primitive cell.", "A method without structure_from relaxed the crystal itself. Its time sums all of its runs on this crystal, with any search of magnetic orders. A method with structure_from starts from that ground state, whose runs its time leaves out, and so does one with relaxed_again_from, which then relaxes the crystal by its own method. Runs on elements and free atoms, which many crystals share, are mostly left out too. Machines differ, so like runs' times can differ severalfold. K-points are counted before symmetry."], "measured": [{"quantity": "bulk modulus", "value": 174.9, "conditions": "by ultrasonic interferometry, on a polycrystal", "source": "Zou et al., Applied Physics Letters, 2018"}, {"quantity": "isotropic shear modulus", "value": 37.1, "conditions": "by ultrasonic interferometry, on a polycrystal", "source": "Zou et al., Applied Physics Letters, 2018"}, {"quantity": "isotropic Poisson's ratio", "value": 0.4, "conditions": "at room temperature", "source": "quoted by Wikipedia"}, {"quantity": "elastic constant C₁₁", "value": 246, "conditions": "at room temperature, on a single crystal", "source": "quoted by Yousefpour and Bhattacharya, arXiv:2612.09144, 2026"}, {"quantity": "elastic constant C₁₂", "value": 134, "conditions": "at room temperature, on a single crystal", "source": "quoted by Yousefpour and Bhattacharya, arXiv:2612.09144, 2026"}, {"quantity": "elastic constant C₄₄", "value": 28.7, "conditions": "at room temperature, on a single crystal", "source": "quoted by Yousefpour and Bhattacharya, arXiv:2612.09144, 2026"}, {"quantity": "hardness", "value": 0.765, "conditions": "a Vickers hardness, under 0.49 N, by microhardness testing, on a single crystal", "source": "Bernardi et al., Materials Research, 2017"}, {"quantity": "hardness", "value": 0.6, "conditions": "a Vickers hardness, under 98 N, at room temperature, by indentation, on a coarse-grained polycrystal", "source": "Winkens, thesis, 2024"}], "calculated": {"learned potentials": [{"method": "PET-MAD, Reuss's bound at 300 K, on a structure that the potential relaxed and DFT didn't", "program": "the learned potential PET-MAD", "relaxed_again_from": "r²SCAN", "calculation": "quasi-harmonic phonons in a learned potential", "values": {"bulk modulus": 109}, "details": {"bulk modulus": "and 109.8 at 0 K without vibrations"}, "minus_measured": {"bulk modulus": -66}, "vCPU_hours": 0.047, "longest_run": "The learned potential PET-MAD, relaxation, and quasi-harmonic phonons in supercells (1-atom unit cell): 30 s on 4 vCPUs (AMD EPYC)"}, {"method": "PET-OMAD, Reuss's bound at 300 K, on a structure that the potential relaxed and DFT didn't", "program": "the learned potential PET-OMAD", "relaxed_again_from": "r²SCAN", "calculation": "quasi-harmonic phonons in a learned potential", "values": {"bulk modulus": 145}, "details": {"bulk modulus": "and 147.9 at 0 K without vibrations"}, "minus_measured": {"bulk modulus": -30}, "vCPU_hours": 0.037, "longest_run": "The learned potential PET-OMAD, relaxation, and quasi-harmonic phonons in supercells (1-atom unit cell): 23 s on 4 vCPUs (AMD EPYC)"}, {"method": "PET-OMat, Reuss's bound at 300 K, on a structure that the potential relaxed and DFT didn't", "program": "the learned potential PET-OMat", "relaxed_again_from": "r²SCAN", "calculation": "quasi-harmonic phonons in a learned potential", "values": {"bulk modulus": 166}, "details": {"bulk modulus": "and 170.8 at 0 K without vibrations"}, "minus_measured": {"bulk modulus": -9}, "vCPU_hours": 0.038, "longest_run": "The learned potential PET-OMat, relaxation, and quasi-harmonic phonons in supercells (1-atom unit cell): 24 s on 4 vCPUs (AMD EPYC)"}], "the local density approximation": [{"method": "LDA", "program": "our DFT code", "structure_from": "LDA", "calculation": "small strains", "values": {"bulk modulus": 192, "isotropic shear modulus": 23.2, "isotropic Poisson's ratio": 0.442, "elastic constant C₁₁": 276, "elastic constant C₁₂": 150, "elastic constant C₄₄": 10.1}, "minus_measured": {"bulk modulus": 17, "isotropic shear modulus": -13.9, "isotropic Poisson's ratio": 0.042, "elastic constant C₁₁": 30, "elastic constant C₁₂": 16, "elastic constant C₄₄": -18.6}, "vCPU_hours": 0.021, "longest_run": "Our DFT code, LDA relaxation in a fixed cell for the elastic constants (1 atom, 29×29×29 k-mesh, 1 step): 11 s on 4 vCPUs (AMD EPYC)"}], "GGAs": [{"method": "AM05", "program": "VASP 6.6.1", "structure_from": "AM05", "calculation": "small strains", "values": {"bulk modulus": 182, "isotropic shear modulus": 31.2, "isotropic Poisson's ratio": 0.419, "elastic constant C₁₁": 265, "elastic constant C₁₂": 141, "elastic constant C₄₄": 19.0}, "minus_measured": {"bulk modulus": 7, "isotropic shear modulus": -5.9, "isotropic Poisson's ratio": 0.019, "elastic constant C₁₁": 19, "elastic constant C₁₂": 7, "elastic constant C₄₄": -9.7}}, {"method": "BLYP", "program": "our DFT code", "structure_from": "BLYP", "calculation": "small strains", "qualified_as": {"elastic constant C₁₁": "from a calculation that gave no moduli", "elastic constant C₁₂": "from a calculation that gave no moduli", "elastic constant C₄₄": "from a calculation that gave no moduli"}, "values": {"elastic constant C₁₁": 220, "elastic constant C₁₂": 127, "elastic constant C₄₄": -0.1}, "vCPU_hours": 0.024, "longest_run": "Our DFT code, BLYP relaxation in a fixed cell for the elastic constants (1 atom, 28×28×28 k-mesh, 1 step): 14 s on 4 vCPUs (AMD EPYC)"}, {"method": "PBE", "program": "our DFT code", "structure_from": "PBE", "calculation": "small strains", "values": {"bulk modulus": 171, "isotropic shear modulus": 27.7, "isotropic Poisson's ratio": 0.423, "elastic constant C₁₁": 246, "elastic constant C₁₂": 134, "elastic constant C₄₄": 16.6}, "minus_measured": {"bulk modulus": -4, "isotropic shear modulus": -9.4, "isotropic Poisson's ratio": 0.023, "elastic constant C₁₁": 0, "elastic constant C₁₂": 0, "elastic constant C₄₄": -12.1}, "vCPU_hours": 0.019, "longest_run": "Our DFT code, PBE relaxation in a fixed cell for the elastic constants (1 atom, 28×28×28 k-mesh, 1 step): 11 s on 4 vCPUs (AMD EPYC)"}, {"method": "PBEsol", "program": "our DFT code", "structure_from": "PBEsol", "calculation": "small strains", "values": {"bulk modulus": 184, "isotropic shear modulus": 28.1, "isotropic Poisson's ratio": 0.427, "elastic constant C₁₁": 265, "elastic constant C₁₂": 143, "elastic constant C₄₄": 15.7}, "minus_measured": {"bulk modulus": 9, "isotropic shear modulus": -9.0, "isotropic Poisson's ratio": 0.027, "elastic constant C₁₁": 19, "elastic constant C₁₂": 9, "elastic constant C₄₄": -13.0}, "vCPU_hours": 0.02, "longest_run": "Our DFT code, PBEsol relaxation in a fixed cell for the elastic constants (1 atom, 29×29×29 k-mesh, 1 step): 11 s on 4 vCPUs (AMD EPYC)"}, {"method": "PBEsol, Reuss's bound at 300 K, on the crystal relaxed again in that", "program": "Our DFT code; the learned potential PET-OMAD; the learned potential PET-MAD; the learned potential PET-OMat", "relaxed_again_from": "r²SCAN", "calculation": "quasi-harmonic phonons", "notes": ["Learned potentials only chose its wavevectors and screened its stability."], "values": {"bulk modulus": 177}, "details": {"bulk modulus": "and 180.9 at 0 K without vibrations"}, "minus_measured": {"bulk modulus": 2}, "vCPU_hours": 0.27, "longest_run": "Our DFT code, PBEsol single point (6 atoms, 288 k-points): 14 s on 4 vCPUs (Intel Xeon)"}, {"method": "revPBE", "program": "our DFT code", "structure_from": "revPBE", "calculation": "small strains", "values": {"bulk modulus": 166, "isotropic shear modulus": 27.5, "isotropic Poisson's ratio": 0.422, "elastic constant C₁₁": 238, "elastic constant C₁₂": 130, "elastic constant C₄₄": 16.8}, "minus_measured": {"bulk modulus": -9, "isotropic shear modulus": -9.6, "isotropic Poisson's ratio": 0.022, "elastic constant C₁₁": -8, "elastic constant C₁₂": -4, "elastic constant C₄₄": -11.9}, "vCPU_hours": 0.011, "longest_run": "Our DFT code, revPBE relaxation in a fixed cell for the elastic constants (1 atom, 28×28×28 k-mesh, 1 step): 5 s on 4 vCPUs (AMD EPYC)"}, {"method": "RPBE", "program": "our DFT code", "structure_from": "RPBE", "calculation": "small strains", "values": {"bulk modulus": 164, "isotropic shear modulus": 27.5, "isotropic Poisson's ratio": 0.421, "elastic constant C₁₁": 236, "elastic constant C₁₂": 128, "elastic constant C₄₄": 16.9}, "minus_measured": {"bulk modulus": -11, "isotropic shear modulus": -9.6, "isotropic Poisson's ratio": 0.021, "elastic constant C₁₁": -10, "elastic constant C₁₂": -6, "elastic constant C₄₄": -11.8}, "vCPU_hours": 0.019, "longest_run": "Our DFT code, RPBE relaxation in a fixed cell for the elastic constants (1 atom, 28×28×28 k-mesh, 1 step): 10 s on 4 vCPUs (AMD EPYC)"}], "GGAs with dispersion forces": [{"method": "BEEF-vdW", "program": "VASP 6.6.1", "structure_from": "BEEF-vdW", "calculation": "small strains", "values": {"bulk modulus": 169, "isotropic shear modulus": 29.0, "isotropic Poisson's ratio": 0.419, "elastic constant C₁₁": 238, "elastic constant C₁₂": 135, "elastic constant C₄₄": 19.3}, "minus_measured": {"bulk modulus": -6, "isotropic shear modulus": -8.1, "isotropic Poisson's ratio": 0.019, "elastic constant C₁₁": -8, "elastic constant C₁₂": 1, "elastic constant C₄₄": -9.4}}, {"method": "optB86b-vdW", "program": "VASP 6.6.1", "structure_from": "optB86b-vdW", "calculation": "small strains", "values": {"bulk modulus": 179, "isotropic shear modulus": 25.2, "isotropic Poisson's ratio": 0.433, "elastic constant C₁₁": 254, "elastic constant C₁₂": 142, "elastic constant C₄₄": 13.7}, "minus_measured": {"bulk modulus": 4, "isotropic shear modulus": -11.9, "isotropic Poisson's ratio": 0.033, "elastic constant C₁₁": 8, "elastic constant C₁₂": 8, "elastic constant C₄₄": -15.0}}, {"method": "optB88-vdW", "program": "VASP 6.6.1", "structure_from": "optB88-vdW", "calculation": "small strains", "values": {"bulk modulus": 173, "isotropic shear modulus": 19.7, "isotropic Poisson's ratio": 0.445, "elastic constant C₁₁": 245, "elastic constant C₁₂": 138, "elastic constant C₄₄": 8.5}, "minus_measured": {"bulk modulus": -2, "isotropic shear modulus": -17.4, "isotropic Poisson's ratio": 0.045, "elastic constant C₁₁": -1, "elastic constant C₁₂": 4, "elastic constant C₄₄": -20.2}}, {"method": "PBE+D3", "program": "our DFT code", "structure_from": "PBE+D3", "calculation": "small strains", "values": {"bulk modulus": 183, "isotropic shear modulus": 30.2, "isotropic Poisson's ratio": 0.422, "elastic constant C₁₁": 265, "elastic constant C₁₂": 142, "elastic constant C₄₄": 17.9}, "minus_measured": {"bulk modulus": 8, "isotropic shear modulus": -6.9, "isotropic Poisson's ratio": 0.022, "elastic constant C₁₁": 19, "elastic constant C₁₂": 8, "elastic constant C₄₄": -10.8}, "vCPU_hours": 0.022, "longest_run": "Our DFT code, PBE+D3 relaxation in a fixed cell for the elastic constants (1 atom, 29×29×29 k-mesh, 1 step): 12 s on 4 vCPUs (AMD EPYC)"}, {"method": "rev-vdW-DF2", "program": "VASP 6.6.1", "structure_from": "rev-vdW-DF2", "calculation": "small strains", "values": {"bulk modulus": 177, "isotropic shear modulus": 23.8, "isotropic Poisson's ratio": 0.436, "elastic constant C₁₁": 248, "elastic constant C₁₂": 142, "elastic constant C₄₄": 13.1}, "minus_measured": {"bulk modulus": 2, "isotropic shear modulus": -13.3, "isotropic Poisson's ratio": 0.036, "elastic constant C₁₁": 2, "elastic constant C₁₂": 8, "elastic constant C₄₄": -15.6}}, {"method": "revPBE+D3", "program": "our DFT code", "structure_from": "revPBE+D3", "calculation": "small strains", "values": {"bulk modulus": 188, "isotropic shear modulus": 32.4, "isotropic Poisson's ratio": 0.419, "elastic constant C₁₁": 274, "elastic constant C₁₂": 145, "elastic constant C₄₄": 19.6}, "minus_measured": {"bulk modulus": 13, "isotropic shear modulus": -4.7, "isotropic Poisson's ratio": 0.019, "elastic constant C₁₁": 28, "elastic constant C₁₂": 11, "elastic constant C₄₄": -9.1}, "vCPU_hours": 0.021, "longest_run": "Our DFT code, revPBE+D3 relaxation in a fixed cell for the elastic constants (1 atom, 29×29×29 k-mesh, 1 step): 12 s on 4 vCPUs (AMD EPYC)"}, {"method": "rVV10", "program": "VASP 6.6.1", "structure_from": "rVV10", "calculation": "small strains", "values": {"bulk modulus": 171, "isotropic shear modulus": 34.8, "isotropic Poisson's ratio": 0.405, "elastic constant C₁₁": 241, "elastic constant C₁₂": 135, "elastic constant C₄₄": 26.1}, "minus_measured": {"bulk modulus": -4, "isotropic shear modulus": -2.3, "isotropic Poisson's ratio": 0.005, "elastic constant C₁₁": -5, "elastic constant C₁₂": 1, "elastic constant C₄₄": -2.6}}, {"method": "vdW-DF-cx", "program": "VASP 6.6.1", "structure_from": "vdW-DF-cx", "calculation": "small strains", "values": {"bulk modulus": 183, "isotropic shear modulus": 26.9, "isotropic Poisson's ratio": 0.43, "elastic constant C₁₁": 261, "elastic constant C₁₂": 144, "elastic constant C₄₄": 15.1}, "minus_measured": {"bulk modulus": 8, "isotropic shear modulus": -10.2, "isotropic Poisson's ratio": 0.03, "elastic constant C₁₁": 15, "elastic constant C₁₂": 10, "elastic constant C₄₄": -13.6}}, {"method": "vdW-DF2", "program": "VASP 6.6.1", "structure_from": "vdW-DF2", "calculation": "small strains", "values": {"bulk modulus": 155, "isotropic shear modulus": 21.9, "isotropic Poisson's ratio": 0.433, "elastic constant C₁₁": 216, "elastic constant C₁₂": 125, "elastic constant C₄₄": 12.8}, "minus_measured": {"bulk modulus": -20, "isotropic shear modulus": -15.2, "isotropic Poisson's ratio": 0.033, "elastic constant C₁₁": -30, "elastic constant C₁₂": -9, "elastic constant C₄₄": -15.9}}, {"method": "vdW-DF3-opt2", "program": "VASP 6.6.1", "structure_from": "vdW-DF3-opt2", "calculation": "small strains", "values": {"bulk modulus": 179, "isotropic shear modulus": 24.9, "isotropic Poisson's ratio": 0.434, "elastic constant C₁₁": 254, "elastic constant C₁₂": 142, "elastic constant C₄₄": 13.4}, "minus_measured": {"bulk modulus": 4, "isotropic shear modulus": -12.2, "isotropic Poisson's ratio": 0.034, "elastic constant C₁₁": 8, "elastic constant C₁₂": 8, "elastic constant C₄₄": -15.3}}], "meta-GGAs": [{"method": "LAK", "program": "VASP 6.6.1", "structure_from": "LAK", "calculation": "small strains", "values": {"bulk modulus": 160, "isotropic shear modulus": 23.9, "isotropic Poisson's ratio": 0.429, "elastic constant C₁₁": 226, "elastic constant C₁₂": 128, "elastic constant C₄₄": 14.2}, "minus_measured": {"bulk modulus": -15, "isotropic shear modulus": -13.2, "isotropic Poisson's ratio": 0.029, "elastic constant C₁₁": -20, "elastic constant C₁₂": -6, "elastic constant C₄₄": -14.5}}, {"method": "MS2", "program": "VASP 6.6.1", "structure_from": "MS2", "calculation": "small strains", "values": {"bulk modulus": 180, "isotropic shear modulus": 25.1, "isotropic Poisson's ratio": 0.433, "elastic constant C₁₁": 256, "elastic constant C₁₂": 141, "elastic constant C₄₄": 13.3}, "minus_measured": {"bulk modulus": 5, "isotropic shear modulus": -12.0, "isotropic Poisson's ratio": 0.033, "elastic constant C₁₁": 10, "elastic constant C₁₂": 7, "elastic constant C₄₄": -15.4}}, {"method": "OFR2", "program": "VASP 6.6.1", "structure_from": "OFR2", "calculation": "small strains", "values": {"bulk modulus": 180, "isotropic shear modulus": 28.7, "isotropic Poisson's ratio": 0.424, "elastic constant C₁₁": 250, "elastic constant C₁₂": 144, "elastic constant C₄₄": 18.6}, "minus_measured": {"bulk modulus": 5, "isotropic shear modulus": -8.4, "isotropic Poisson's ratio": 0.024, "elastic constant C₁₁": 4, "elastic constant C₁₂": 10, "elastic constant C₄₄": -10.1}}, {"method": "revTPSS", "program": "VASP 6.6.1", "structure_from": "revTPSS", "calculation": "small strains", "values": {"bulk modulus": 182, "isotropic shear modulus": 33.7, "isotropic Poisson's ratio": 0.412, "elastic constant C₁₁": 258, "elastic constant C₁₂": 143, "elastic constant C₄₄": 23.2}, "minus_measured": {"bulk modulus": 7, "isotropic shear modulus": -3.4, "isotropic Poisson's ratio": 0.012, "elastic constant C₁₁": 12, "elastic constant C₁₂": 9, "elastic constant C₄₄": -5.5}}, {"method": "r²SCAN", "program": "our DFT code", "structure_from": "r²SCAN", "calculation": "small strains", "values": {"bulk modulus": 176, "isotropic shear modulus": 23.9, "isotropic Poisson's ratio": 0.435, "elastic constant C₁₁": 253, "elastic constant C₁₂": 138, "elastic constant C₄₄": 12.1}, "minus_measured": {"bulk modulus": 1, "isotropic shear modulus": -13.2, "isotropic Poisson's ratio": 0.035, "elastic constant C₁₁": 7, "elastic constant C₁₂": 4, "elastic constant C₄₄": -16.6}, "vCPU_hours": 0.031, "longest_run": "Our DFT code, r²SCAN relaxation in a fixed cell for the elastic constants (1 atom, 28×28×28 k-mesh, 1 step): 15 s on 4 vCPUs (Intel Xeon 6975P-C)"}, {"method": "r²SCAN", "program": "VASP 6.6.1", "structure_from": "r²SCAN", "calculation": "small strains", "values": {"bulk modulus": 176, "isotropic shear modulus": 22.6, "isotropic Poisson's ratio": 0.438, "elastic constant C₁₁": 251, "elastic constant C₁₂": 139, "elastic constant C₄₄": 11.0}, "minus_measured": {"bulk modulus": 1, "isotropic shear modulus": -14.5, "isotropic Poisson's ratio": 0.038, "elastic constant C₁₁": 5, "elastic constant C₁₂": 5, "elastic constant C₄₄": -17.7}}, {"method": "r²SCAN+D3", "program": "our DFT code", "structure_from": "r²SCAN+D3", "calculation": "small strains", "values": {"bulk modulus": 182, "isotropic shear modulus": 25.3, "isotropic Poisson's ratio": 0.433, "elastic constant C₁₁": 262, "elastic constant C₁₂": 141, "elastic constant C₄₄": 12.8}, "minus_measured": {"bulk modulus": 7, "isotropic shear modulus": -11.8, "isotropic Poisson's ratio": 0.033, "elastic constant C₁₁": 16, "elastic constant C₁₂": 7, "elastic constant C₄₄": -15.9}, "vCPU_hours": 0.04, "longest_run": "Our DFT code, r²SCAN+D3 relaxation in a fixed cell for the elastic constants (1 atom, 29×29×29 k-mesh, 1 step): 5 s on 16 vCPUs (AMD EPYC)"}, {"method": "r²SCAN+D4", "program": "our DFT code", "structure_from": "r²SCAN+D4", "calculation": "small strains", "values": {"bulk modulus": 178, "isotropic shear modulus": 24.5, "isotropic Poisson's ratio": 0.434, "elastic constant C₁₁": 256, "elastic constant C₁₂": 139, "elastic constant C₄₄": 12.4}, "minus_measured": {"bulk modulus": 3, "isotropic shear modulus": -12.6, "isotropic Poisson's ratio": 0.034, "elastic constant C₁₁": 10, "elastic constant C₁₂": 5, "elastic constant C₄₄": -16.3}, "vCPU_hours": 0.052, "longest_run": "Our DFT code, r²SCAN+D4 relaxation in a fixed cell for the elastic constants (1 atom, 29×29×29 k-mesh, 1 step): 6 s on 4 vCPUs (Intel Xeon)"}, {"method": "r²SCAN+rVV10", "program": "our DFT code", "structure_from": "r²SCAN+rVV10", "calculation": "small strains", "values": {"bulk modulus": 180, "isotropic shear modulus": 25.8, "isotropic Poisson's ratio": 0.431, "elastic constant C₁₁": 258, "elastic constant C₁₂": 140, "elastic constant C₄₄": 13.7}, "minus_measured": {"bulk modulus": 5, "isotropic shear modulus": -11.3, "isotropic Poisson's ratio": 0.031, "elastic constant C₁₁": 12, "elastic constant C₁₂": 6, "elastic constant C₄₄": -15.0}, "vCPU_hours": 0.053, "longest_run": "Our DFT code, r²SCAN+rVV10 relaxation in a fixed cell for the elastic constants (1 atom, 29×29×29 k-mesh, 1 step): 7 s on 16 vCPUs (AMD EPYC)"}, {"method": "r²SCAN, Reuss's bound at 300 K", "program": "Our DFT code; the learned potential PET-OMAD; the learned potential PET-MAD; the learned potential PET-OMat", "structure_from": "r²SCAN", "calculation": "quasi-harmonic phonons", "notes": ["Learned potentials only chose its wavevectors and screened its stability."], "values": {"bulk modulus": 170}, "details": {"bulk modulus": "and 173.6 at 0 K without vibrations"}, "minus_measured": {"bulk modulus": -5}, "vCPU_hours": 0.59, "longest_run": "Our DFT code, r²SCAN single point (6 atoms, 288 k-points): 37 s on 4 vCPUs (Intel Xeon)"}, {"method": "SCAN", "program": "VASP 6.6.1", "structure_from": "SCAN", "calculation": "small strains", "values": {"bulk modulus": 177, "isotropic shear modulus": 16.8, "isotropic Poisson's ratio": 0.454, "elastic constant C₁₁": 254, "elastic constant C₁₂": 139, "elastic constant C₄₄": 4.9}, "minus_measured": {"bulk modulus": 2, "isotropic shear modulus": -20.3, "isotropic Poisson's ratio": 0.054, "elastic constant C₁₁": 8, "elastic constant C₁₂": 5, "elastic constant C₄₄": -23.8}}], "hybrid functionals": [{"method": "HSE06", "program": "our DFT code", "structure_from": "HSE06", "calculation": "small strains in HSE06", "caution": "Some of these results are doubtful; see the notes after them.", "values": {"bulk modulus": 182}, "minus_measured": {"bulk modulus": 7}, "vCPU_hours": 0.88, "longest_run": "Our DFT code, HSE06 single point for the elastic constants (1 atom, 16×16×16 k-mesh): 64 s on 16 vCPUs (AMD EPYC)", "notes_on_the_results": {"notes": ["The stiffness against some strain depends too strongly on the k-mesh.", "With 4,096 k-points on the coarse mesh in place of 2,744, the bulk and shear moduli are 178 and 12.7 GPa, and single strains' stiffnesses move by up to 70%."]}}, {"method": "HSE06+D3", "program": "our DFT code", "structure_from": "HSE06+D3", "calculation": "small strains in HSE06", "qualified_as": {"elastic constant C₁₁": "from a calculation that gave no moduli", "elastic constant C₁₂": "from a calculation that gave no moduli"}, "notes": ["Our DFT code strained the relaxed crystal in HSE06+D3. Its stresses are corrected for a coarse k-mesh by runs of r²SCAN+rVV10."], "caution": "Some of these results are doubtful; see the notes after them.", "values": {"elastic constant C₁₁": 288, "elastic constant C₁₂": 153}, "vCPU_hours": 0.92, "longest_run": "Our DFT code, HSE06+D3 single point for the elastic constants (1 atom, 16×16×16 k-mesh): 62 s on 16 vCPUs (AMD EPYC)", "notes_on_the_results": {"notes": ["r²SCAN has next to no gap there, so that correction is rough.", "With 4,096 k-points on the coarse mesh in place of 2,744, it isn't clearly stable either."]}}], "the RPA": [{"method": "RPA", "program": "VASP 6.6.1; our DFT code", "structure_from": "r²SCAN", "calculation": "the RPA on the bulk modulus", "uncertainty_of_the_calculation": {"bulk modulus": 10}, "values": {"bulk modulus": 176}, "minus_measured": {"bulk modulus": 1}}]}, "without_a_value": [{"methods": ["AFQMC on the volume, on r²SCAN in our DFT code"], "why": "Our set-up doesn't run it: As it's set up here, AFQMC walks closed shells at one k-point, so it takes only an insulator without moments, and this crystal isn't one."}, {"methods": ["small strains in a hybrid, on HSEsol in our DFT code"], "why": "It ran, and gave no value of this that we count. Its report says: There are no reliable elastic constants in HSEsol. The stiffness against some strain depends too strongly on the k-mesh."}, {"methods": ["small strains in a hybrid, on PBE0 in our DFT code"], "why": "It ran, and gave no value of this that we count. Its report says: There are no reliable elastic constants in PBE0. The stiffness against some strain depends too strongly on the k-mesh."}, {"methods": ["small strains in a hybrid, on r²SCAN0 in our DFT code"], "why": "It ran, and gave no value of this that we count. Its report says: There are no reliable elastic constants in r²SCAN0. The stiffness against some strain depends too strongly on the k-mesh."}]}